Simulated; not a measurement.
{"formula": "Sr3Cu2Sc2O5S2", "space_group": "I4/mmm", "property": "cell", "units": {"volume": "Å³ per atom", "a": "Å", "c": "Å"}, "notes": ["The measured volume is a single paper's, mostly at room temperature, and other papers' can differ from it by 1 or 2%.", "A calculated cell leaves out zero-point and thermal expansion, unless its method names them.", "The starting structure is a measured one from the Crystallography Open Database, with 14 atoms in the primitive cell.", "A method without structure_from relaxed the crystal itself. Its time sums all of its runs on this crystal, with any search of magnetic orders. A method with structure_from starts from that ground state, whose runs its time leaves out, and so does one with relaxed_again_from, which then relaxes the crystal by its own method. Runs on elements and free atoms, which many crystals share, are mostly left out too. Machines differ, so like runs' times can differ severalfold. K-points are counted before symmetry."], "measured": [{"quantity": "volume", "value": 15.42, "conditions": "at an unlisted temperature", "source": "Otzschi et al., Journal of Low Temperature Physics 117, 729, 1999; COD 1521707"}, {"quantity": "a", "value": 4.076, "conditions": "at an unlisted temperature", "source": "Otzschi et al., Journal of Low Temperature Physics 117, 729, 1999; COD 1521707"}, {"quantity": "c", "value": 25.985, "conditions": "at an unlisted temperature", "source": "Otzschi et al., Journal of Low Temperature Physics 117, 729, 1999; COD 1521707"}], "calculated": {"the local density approximation": [{"method": "LDA", "program": "our DFT code", "values": {"volume": 14.43, "a": 4.003, "c": 25.224}, "minus_measured": {"volume": -0.99, "a": -0.073, "c": -0.761}, "volume_above_measured_percent": -6.4, "vCPU_hours": 0.046, "longest_run": "Our DFT code, LDA single point with band energies (14 atoms, 49 k-points, bands at 44 k-points): 12 s on 4 vCPUs (Intel Xeon)"}], "GGAs": [{"method": "AM05", "program": "VASP 6.6.1", "values": {"volume": 15.04, "a": 4.046, "c": 25.732}, "minus_measured": {"volume": -0.38, "a": -0.03, "c": -0.253}, "volume_above_measured_percent": -2.4}, {"method": "BLYP", "program": "our DFT code", "values": {"volume": 16.36, "a": 4.133, "c": 26.827}, "minus_measured": {"volume": 0.94, "a": 0.057, "c": 0.842}, "volume_above_measured_percent": 6.1, "vCPU_hours": 0.058, "longest_run": "Our DFT code, BLYP single point (14 atoms, 243 k-points): 14 s on 4 vCPUs (Intel Xeon)"}, {"method": "PBE", "program": "VASP 6.6.1", "values": {"volume": 15.66, "a": 4.091, "c": 26.189}, "minus_measured": {"volume": 0.24, "a": 0.015, "c": 0.204}, "volume_above_measured_percent": 1.5}, {"method": "PBE", "program": "our DFT code", "values": {"volume": 15.64, "a": 4.09, "c": 26.184}, "minus_measured": {"volume": 0.22, "a": 0.014, "c": 0.199}, "volume_above_measured_percent": 1.5, "vCPU_hours": 0.052, "longest_run": "Our DFT code, PBE relaxation (14 atoms, 49 k-points, 8 steps): 12 s on 4 vCPUs (Intel Xeon)"}, {"method": "PBEsol", "program": "our DFT code", "values": {"volume": 14.93, "a": 4.041, "c": 25.603}, "minus_measured": {"volume": -0.49, "a": -0.035, "c": -0.382}, "volume_above_measured_percent": -3.1, "vCPU_hours": 0.054, "longest_run": "Our DFT code, PBEsol single point (14 atoms, 243 k-points): 12 s on 4 vCPUs (Intel Xeon)"}, {"method": "PBEsol", "program": "VASP 6.6.1", "values": {"volume": 14.95, "a": 4.042, "c": 25.62}, "minus_measured": {"volume": -0.47, "a": -0.034, "c": -0.365}, "volume_above_measured_percent": -3.1}, {"method": "revPBE", "program": "our DFT code", "values": {"volume": 16.07, "a": 4.118, "c": 26.525}, "minus_measured": {"volume": 0.65, "a": 0.042, "c": 0.54}, "volume_above_measured_percent": 4.2, "vCPU_hours": 0.052, "longest_run": "Our DFT code, revPBE relaxation (14 atoms, 49 k-points, 7 steps): 12 s on 4 vCPUs (Intel Xeon)"}, {"method": "RPBE", "program": "our DFT code", "values": {"volume": 16.22, "a": 4.128, "c": 26.652}, "minus_measured": {"volume": 0.8, "a": 0.052, "c": 0.667}, "volume_above_measured_percent": 5.2, "vCPU_hours": 0.056, "longest_run": "Our DFT code, RPBE single point with band energies (14 atoms, 49 k-points, bands at 44 k-points): 14 s on 4 vCPUs (Intel Xeon)"}], "GGAs with dispersion forces": [{"method": "BEEF-vdW", "program": "VASP 6.6.1", "values": {"volume": 15.91, "a": 4.109, "c": 26.383}, "minus_measured": {"volume": 0.49, "a": 0.033, "c": 0.398}, "volume_above_measured_percent": 3.2}, {"method": "optB86b-vdW", "program": "VASP 6.6.1", "values": {"volume": 15.22, "a": 4.07, "c": 25.735}, "minus_measured": {"volume": -0.2, "a": -0.006, "c": -0.25}, "volume_above_measured_percent": -1.3}, {"method": "optB88-vdW", "program": "VASP 6.6.1", "values": {"volume": 15.43, "a": 4.083, "c": 25.915}, "minus_measured": {"volume": 0.01, "a": 0.007, "c": -0.07}, "volume_above_measured_percent": 0.1}, {"method": "PBE+D3", "program": "our DFT code", "values": {"volume": 15.09, "a": 4.061, "c": 25.617}, "minus_measured": {"volume": -0.33, "a": -0.015, "c": -0.368}, "volume_above_measured_percent": -2.1, "vCPU_hours": 0.052, "longest_run": "Our DFT code, PBE+D3 single point with band energies (14 atoms, 49 k-points, bands at 44 k-points): 13 s on 4 vCPUs (Intel Xeon)"}, {"method": "rev-vdW-DF2", "program": "VASP 6.6.1", "values": {"volume": 15.27, "a": 4.072, "c": 25.784}, "minus_measured": {"volume": -0.15, "a": -0.004, "c": -0.201}, "volume_above_measured_percent": -0.9}, {"method": "revPBE+D3", "program": "our DFT code", "values": {"volume": 14.98, "a": 4.061, "c": 25.441}, "minus_measured": {"volume": -0.44, "a": -0.015, "c": -0.544}, "volume_above_measured_percent": -2.8, "vCPU_hours": 0.06, "longest_run": "Our DFT code, revPBE+D3 single point (14 atoms, 243 k-points): 13 s on 4 vCPUs (Intel Xeon)"}, {"method": "rVV10", "program": "VASP 6.6.1", "values": {"volume": 15.75, "a": 4.105, "c": 26.165}, "minus_measured": {"volume": 0.33, "a": 0.029, "c": 0.18}, "volume_above_measured_percent": 2.1}, {"method": "vdW-DF-cx", "program": "VASP 6.6.1", "values": {"volume": 15.05, "a": 4.058, "c": 25.588}, "minus_measured": {"volume": -0.37, "a": -0.018, "c": -0.397}, "volume_above_measured_percent": -2.4}, {"method": "vdW-DF2", "program": "VASP 6.6.1", "values": {"volume": 16.6, "a": 4.158, "c": 26.891}, "minus_measured": {"volume": 1.18, "a": 0.082, "c": 0.906}, "volume_above_measured_percent": 7.7}, {"method": "vdW-DF3-opt2", "program": "VASP 6.6.1", "values": {"volume": 15.18, "a": 4.066, "c": 25.713}, "minus_measured": {"volume": -0.24, "a": -0.01, "c": -0.272}, "volume_above_measured_percent": -1.5}], "meta-GGAs": [{"method": "LAK", "program": "VASP 6.6.1", "values": {"volume": 15.81, "a": 4.098, "c": 26.357}, "minus_measured": {"volume": 0.39, "a": 0.022, "c": 0.372}, "volume_above_measured_percent": 2.5}, {"method": "MS2", "program": "VASP 6.6.1", "values": {"volume": 15.24, "a": 4.06, "c": 25.884}, "minus_measured": {"volume": -0.18, "a": -0.016, "c": -0.101}, "volume_above_measured_percent": -1.1}, {"method": "revTPSS", "program": "VASP 6.6.1", "values": {"volume": 15.25, "a": 4.071, "c": 25.768}, "minus_measured": {"volume": -0.17, "a": -0.005, "c": -0.217}, "volume_above_measured_percent": -1.1}, {"method": "r²SCAN", "program": "our DFT code", "values": {"volume": 15.33, "a": 4.068, "c": 25.936}, "minus_measured": {"volume": -0.09, "a": -0.008, "c": -0.049}, "volume_above_measured_percent": -0.6, "vCPU_hours": 0.058, "longest_run": "Our DFT code, r²SCAN single point with band energies (14 atoms, 49 k-points, bands at 44 k-points): 15 s on 4 vCPUs (Intel Xeon)"}, {"method": "r²SCAN", "program": "VASP 6.6.1", "values": {"volume": 15.31, "a": 4.066, "c": 25.924}, "minus_measured": {"volume": -0.11, "a": -0.01, "c": -0.061}, "volume_above_measured_percent": -0.7}, {"method": "r²SCAN", "program": "ABINIT 10.8.3", "values": {"volume": 15.35, "a": 4.072, "c": 25.923}, "minus_measured": {"volume": -0.07, "a": -0.004, "c": -0.062}, "volume_above_measured_percent": -0.4}, {"method": "r²SCAN+D3", "program": "our DFT code", "values": {"volume": 15.08, "a": 4.054, "c": 25.686}, "minus_measured": {"volume": -0.34, "a": -0.022, "c": -0.299}, "volume_above_measured_percent": -2.2, "vCPU_hours": 0.06, "longest_run": "Our DFT code, r²SCAN+D3 single point (14 atoms, 243 k-points): 15 s on 4 vCPUs (Intel Xeon)"}, {"method": "r²SCAN+D4", "program": "our DFT code", "values": {"volume": 15.18, "a": 4.058, "c": 25.799}, "minus_measured": {"volume": -0.24, "a": -0.018, "c": -0.186}, "volume_above_measured_percent": -1.6, "vCPU_hours": 0.05, "longest_run": "Our DFT code, r²SCAN+D4 relaxation (14 atoms, 49 k-points, 6 steps): 12 s on 4 vCPUs (Intel Xeon)"}, {"method": "r²SCAN+rVV10", "program": "our DFT code", "values": {"volume": 15.14, "a": 4.058, "c": 25.732}, "minus_measured": {"volume": -0.28, "a": -0.018, "c": -0.253}, "volume_above_measured_percent": -1.8, "vCPU_hours": 0.052, "longest_run": "Our DFT code, r²SCAN+rVV10 relaxation (14 atoms, 49 k-points, 6 steps): 13 s on 4 vCPUs (Intel Xeon)"}, {"method": "SCAN", "program": "VASP 6.6.1", "values": {"volume": 15.18, "a": 4.056, "c": 25.835}, "minus_measured": {"volume": -0.24, "a": -0.02, "c": -0.15}, "volume_above_measured_percent": -1.6}], "hybrid functionals": [{"method": "B3LYP", "program": "our DFT code", "values": {"volume": 15.98, "a": 4.104, "c": 26.568}, "minus_measured": {"volume": 0.56, "a": 0.028, "c": 0.583}, "volume_above_measured_percent": 3.6, "vCPU_hours": 0.29, "longest_run": "Our DFT code, B3LYP relaxation (14 atoms, 25 k-points, 7 steps): 32 s on 16 vCPUs (AMD EPYC)"}, {"method": "HSE06", "program": "our DFT code", "values": {"volume": 15.38, "a": 4.066, "c": 26.049}, "minus_measured": {"volume": -0.04, "a": -0.01, "c": 0.064}, "volume_above_measured_percent": -0.2, "vCPU_hours": 0.38, "longest_run": "Our DFT code, HSE06 relaxation (14 atoms, 25 k-points, 5 steps): 47 s on 16 vCPUs (AMD EPYC)"}, {"method": "HSE06+D3", "program": "our DFT code", "values": {"volume": 14.69, "a": 4.03, "c": 25.325}, "minus_measured": {"volume": -0.73, "a": -0.046, "c": -0.66}, "volume_above_measured_percent": -4.7, "vCPU_hours": 0.32, "longest_run": "Our DFT code, HSE06+D3 relaxation (14 atoms, 25 k-points, 6 steps): 45 s on 16 vCPUs (Intel Xeon)"}, {"method": "HSEsol", "program": "our DFT code", "values": {"volume": 14.9, "a": 4.034, "c": 25.626}, "minus_measured": {"volume": -0.52, "a": -0.042, "c": -0.359}, "volume_above_measured_percent": -3.4, "vCPU_hours": 0.7, "longest_run": "Our DFT code, HSEsol relaxation (14 atoms, 25 k-points, 8 steps): 95 s on 16 vCPUs (AMD EPYC)"}, {"method": "PBE0", "program": "our DFT code", "values": {"volume": 15.37, "a": 4.066, "c": 26.032}, "minus_measured": {"volume": -0.05, "a": -0.01, "c": 0.047}, "volume_above_measured_percent": -0.3, "vCPU_hours": 0.38, "longest_run": "Our DFT code, PBE0 relaxation (14 atoms, 25 k-points, 5 steps): 51 s on 16 vCPUs (Intel Xeon)"}, {"method": "r²SCAN0", "program": "our DFT code", "values": {"volume": 15.24, "a": 4.057, "c": 25.915}, "minus_measured": {"volume": -0.18, "a": -0.019, "c": -0.07}, "volume_above_measured_percent": -1.2, "vCPU_hours": 0.28, "longest_run": "Our DFT code, r²SCAN0 relaxation (14 atoms, 25 k-points, 5 steps): 26 s on 16 vCPUs (AMD EPYC)"}, {"method": "r²SCANh", "program": "our DFT code", "values": {"volume": 15.29, "a": 4.063, "c": 25.924}, "minus_measured": {"volume": -0.13, "a": -0.013, "c": -0.061}, "volume_above_measured_percent": -0.8, "vCPU_hours": 0.3, "longest_run": "Our DFT code, r²SCANh relaxation (14 atoms, 25 k-points, 5 steps): 31 s on 16 vCPUs (Intel Xeon)"}]}, "without_a_value": [{"methods": ["r²SCAN-L in VASP"], "why": "Our set-up doesn't run it."}, {"methods": ["OFR2 in VASP"], "why": "Our set-up doesn't run it."}]}